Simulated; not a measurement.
{"formula": "Pb4(BO3)2(SO4)", "space_group": "P2_1/c", "property": "cell", "units": {"volume": "Å³ per atom", "a": "Å", "b": "Å", "c": "Å", "β": "degrees"}, "notes": ["The measured volume is a single paper's, mostly at room temperature, and other papers' can differ from it by 1 or 2%.", "A calculated cell leaves out zero-point and thermal expansion, unless its method names them.", "The starting structure is a measured one from the Crystallography Open Database, with 68 atoms in the primitive cell.", "The measured cell has been carried to the calculated one's setting, which needn't be its paper's.", "A method without structure_from relaxed the crystal itself. Its time sums all of its runs on this crystal, with any search of magnetic orders. A method with structure_from starts from that ground state, whose runs its time leaves out, and so does one with relaxed_again_from, which then relaxes the crystal by its own method. Runs on elements and free atoms, which many crystals share, are mostly left out too. Machines differ, so like runs' times can differ severalfold. K-points are counted before symmetry."], "measured": [{"quantity": "volume", "value": 14.54, "conditions": "at 294 K", "source": "Ruan et al., Journal of Solid State Chemistry, 2018; COD 1561146"}, {"quantity": "a", "value": 6.936, "conditions": "at 294 K", "source": "Ruan et al., Journal of Solid State Chemistry, 2018; COD 1561146"}, {"quantity": "b", "value": 15.878, "conditions": "at 294 K", "source": "Ruan et al., Journal of Solid State Chemistry, 2018; COD 1561146"}, {"quantity": "c", "value": 9.605, "conditions": "at 294 K", "source": "Ruan et al., Journal of Solid State Chemistry, 2018; COD 1561146"}, {"quantity": "β", "value": 110.77, "conditions": "at 294 K", "source": "Ruan et al., Journal of Solid State Chemistry, 2018; COD 1561146"}], "calculated": {"the local density approximation": [{"method": "LDA", "program": "our DFT code", "values": {"volume": 13.88, "a": 6.801, "b": 15.701, "c": 9.398, "β": 109.84}, "minus_measured": {"volume": -0.66, "a": -0.135, "b": -0.177, "c": -0.207, "β": -0.93}, "volume_above_measured_percent": -4.6, "vCPU_hours": 1.2, "longest_run": "Our DFT code, LDA relaxation (68 atoms, 12 k-points, 9 steps): 71 s on 16 vCPUs (Intel Xeon)"}], "GGAs": [{"method": "AM05", "program": "VASP 6.6.1", "values": {"volume": 15.05, "a": 6.997, "b": 16.092, "c": 9.622, "β": 109.11}, "minus_measured": {"volume": 0.51, "a": 0.061, "b": 0.214, "c": 0.017, "β": -1.66}, "volume_above_measured_percent": 3.5}, {"method": "BLYP", "program": "our DFT code", "caution": "Some of these results are doubtful; see the notes after them.", "values": {"volume": 16.42, "a": 7.165, "b": 16.559, "c": 9.974, "β": 109.39}, "minus_measured": {"volume": 1.88, "a": 0.229, "b": 0.681, "c": 0.369, "β": -1.38}, "volume_above_measured_percent": 12.9, "vCPU_hours": 1.4, "longest_run": "Our DFT code, BLYP relaxation (68 atoms, 12 k-points, 12 steps): 2.2 min on 16 vCPUs (Intel Xeon)", "notes_on_the_results": {"notes": ["Its relaxation moved far from the starting structure, so its bonding may differ from the real crystal's."]}}, {"method": "PBE", "program": "VASP 6.6.1", "values": {"volume": 15.59, "a": 7.079, "b": 16.256, "c": 9.772, "β": 109.46}, "minus_measured": {"volume": 1.05, "a": 0.143, "b": 0.378, "c": 0.167, "β": -1.31}, "volume_above_measured_percent": 7.2}, {"method": "PBE", "program": "our DFT code", "values": {"volume": 15.58, "a": 7.076, "b": 16.256, "c": 9.767, "β": 109.43}, "minus_measured": {"volume": 1.04, "a": 0.14, "b": 0.378, "c": 0.162, "β": -1.34}, "volume_above_measured_percent": 7.1, "vCPU_hours": 1.4, "longest_run": "Our DFT code, PBE single point with band energies (68 atoms, 12 k-points, bands at 25 k-points): 81 s on 16 vCPUs (Intel Xeon)"}, {"method": "PBEsol", "program": "our DFT code", "values": {"volume": 14.59, "a": 6.924, "b": 15.937, "c": 9.537, "β": 109.52}, "minus_measured": {"volume": 0.05, "a": -0.012, "b": 0.059, "c": -0.068, "β": -1.25}, "volume_above_measured_percent": 0.3, "vCPU_hours": 1.1, "longest_run": "Our DFT code, PBEsol relaxation (68 atoms, 12 k-points, 10 steps): 74 s on 16 vCPUs (AMD EPYC)"}, {"method": "PBEsol", "program": "VASP 6.6.1", "values": {"volume": 14.6, "a": 6.925, "b": 15.941, "c": 9.542, "β": 109.54}, "minus_measured": {"volume": 0.06, "a": -0.011, "b": 0.063, "c": -0.063, "β": -1.23}, "volume_above_measured_percent": 0.4}, {"method": "revPBE", "program": "our DFT code", "values": {"volume": 16.49, "a": 7.274, "b": 16.357, "c": 9.978, "β": 109.22}, "minus_measured": {"volume": 1.95, "a": 0.338, "b": 0.479, "c": 0.373, "β": -1.55}, "volume_above_measured_percent": 13.3, "vCPU_hours": 1.2, "longest_run": "Our DFT code, revPBE relaxation (68 atoms, 12 k-points, 13 steps): 72 s on 16 vCPUs (AMD EPYC)"}, {"method": "RPBE", "program": "our DFT code", "values": {"volume": 16.85, "a": 7.443, "b": 16.221, "c": 10.088, "β": 109.8}, "minus_measured": {"volume": 2.31, "a": 0.507, "b": 0.343, "c": 0.483, "β": -0.97}, "volume_above_measured_percent": 15.9, "vCPU_hours": 1.0, "longest_run": "Our DFT code, RPBE relaxation (68 atoms, 12 k-points, 15 steps): 84 s on 16 vCPUs (Intel Xeon)"}], "GGAs with dispersion forces": [{"method": "BEEF-vdW", "program": "VASP 6.6.1", "values": {"volume": 15.84, "a": 7.134, "b": 16.292, "c": 9.849, "β": 109.85}, "minus_measured": {"volume": 1.3, "a": 0.198, "b": 0.414, "c": 0.244, "β": -0.92}, "volume_above_measured_percent": 8.9}, {"method": "optB86b-vdW", "program": "VASP 6.6.1", "values": {"volume": 14.67, "a": 6.937, "b": 15.941, "c": 9.611, "β": 110.17}, "minus_measured": {"volume": 0.13, "a": 0.001, "b": 0.063, "c": 0.006, "β": -0.6}, "volume_above_measured_percent": 0.9}, {"method": "optB88-vdW", "program": "VASP 6.6.1", "values": {"volume": 14.82, "a": 6.946, "b": 16.024, "c": 9.661, "β": 110.36}, "minus_measured": {"volume": 0.28, "a": 0.01, "b": 0.146, "c": 0.056, "β": -0.41}, "volume_above_measured_percent": 1.9}, {"method": "PBE+D3", "program": "our DFT code", "values": {"volume": 14.9, "a": 6.978, "b": 16.034, "c": 9.661, "β": 110.33}, "minus_measured": {"volume": 0.36, "a": 0.042, "b": 0.156, "c": 0.056, "β": -0.44}, "volume_above_measured_percent": 2.5, "vCPU_hours": 1.1, "longest_run": "Our DFT code, PBE+D3 relaxation (68 atoms, 40 k-points, 3 steps): 62 s on 16 vCPUs (Intel Xeon)"}, {"method": "rev-vdW-DF2", "program": "VASP 6.6.1", "values": {"volume": 14.77, "a": 6.947, "b": 15.992, "c": 9.634, "β": 110.2}, "minus_measured": {"volume": 0.23, "a": 0.011, "b": 0.114, "c": 0.029, "β": -0.57}, "volume_above_measured_percent": 1.6}, {"method": "revPBE+D3", "program": "our DFT code", "caution": "Some of these results are doubtful; see the notes after them.", "values": {"volume": 15.41, "a": 7.027, "b": 16.143, "c": 9.856, "β": 110.37}, "minus_measured": {"volume": 0.87, "a": 0.091, "b": 0.265, "c": 0.251, "β": -0.4}, "volume_above_measured_percent": 6.0, "vCPU_hours": 1.6, "longest_run": "Our DFT code, revPBE+D3 relaxation (68 atoms, 12 k-points, 25 steps): 1.9 min on 16 vCPUs (AMD EPYC)", "notes_on_the_results": {"notes": ["D3's coefficients change steeply with this crystal's size, which may have given it a false cell, energy, modulus or magnetic order."]}}, {"method": "rVV10", "program": "VASP 6.6.1", "values": {"volume": 14.96, "a": 6.939, "b": 16.124, "c": 9.715, "β": 110.64}, "minus_measured": {"volume": 0.42, "a": 0.003, "b": 0.246, "c": 0.11, "β": -0.13}, "volume_above_measured_percent": 2.8}, {"method": "vdW-DF-cx", "program": "VASP 6.6.1", "values": {"volume": 14.53, "a": 6.925, "b": 15.873, "c": 9.562, "β": 109.94}, "minus_measured": {"volume": -0.01, "a": -0.011, "b": -0.005, "c": -0.043, "β": -0.83}, "volume_above_measured_percent": -0.1}, {"method": "vdW-DF2", "program": "VASP 6.6.1", "values": {"volume": 15.93, "a": 7.076, "b": 16.468, "c": 9.927, "β": 110.57}, "minus_measured": {"volume": 1.39, "a": 0.14, "b": 0.59, "c": 0.322, "β": -0.2}, "volume_above_measured_percent": 9.5}, {"method": "vdW-DF3-opt2", "program": "VASP 6.6.1", "values": {"volume": 14.65, "a": 6.927, "b": 15.952, "c": 9.61, "β": 110.22}, "minus_measured": {"volume": 0.11, "a": -0.009, "b": 0.074, "c": 0.005, "β": -0.55}, "volume_above_measured_percent": 0.8}], "meta-GGAs": [{"method": "LAK", "program": "VASP 6.6.1", "values": {"volume": 15.21, "a": 7.023, "b": 16.129, "c": 9.728, "β": 110.23}, "minus_measured": {"volume": 0.67, "a": 0.087, "b": 0.251, "c": 0.123, "β": -0.54}, "volume_above_measured_percent": 4.5}, {"method": "MS2", "program": "VASP 6.6.1", "values": {"volume": 14.6, "a": 6.955, "b": 15.907, "c": 9.524, "β": 109.55}, "minus_measured": {"volume": 0.06, "a": 0.019, "b": 0.029, "c": -0.081, "β": -1.22}, "volume_above_measured_percent": 0.4}, {"method": "revTPSS", "program": "VASP 6.6.1", "values": {"volume": 14.87, "a": 6.992, "b": 15.984, "c": 9.572, "β": 109.08}, "minus_measured": {"volume": 0.33, "a": 0.056, "b": 0.106, "c": -0.033, "β": -1.69}, "volume_above_measured_percent": 2.2}, {"method": "r²SCAN", "program": "our DFT code", "values": {"volume": 14.73, "a": 6.983, "b": 15.913, "c": 9.572, "β": 109.64}, "minus_measured": {"volume": 0.19, "a": 0.047, "b": 0.035, "c": -0.033, "β": -1.13}, "volume_above_measured_percent": 1.3, "vCPU_hours": 1.2, "longest_run": "Our DFT code, r²SCAN relaxation (68 atoms, 12 k-points, 10 steps): 69 s on 16 vCPUs (Intel Xeon)"}, {"method": "r²SCAN", "program": "VASP 6.6.1", "values": {"volume": 14.74, "a": 6.981, "b": 15.923, "c": 9.578, "β": 109.67}, "minus_measured": {"volume": 0.2, "a": 0.045, "b": 0.045, "c": -0.027, "β": -1.1}, "volume_above_measured_percent": 1.4}, {"method": "r²SCAN+D3", "program": "our DFT code", "values": {"volume": 14.47, "a": 6.942, "b": 15.819, "c": 9.533, "β": 109.93}, "minus_measured": {"volume": -0.07, "a": 0.006, "b": -0.059, "c": -0.072, "β": -0.84}, "volume_above_measured_percent": -0.5, "vCPU_hours": 1.5, "longest_run": "Our DFT code, r²SCAN+D3 single point with band energies (68 atoms, 12 k-points, bands at 25 k-points): 2.2 min on 16 vCPUs (Intel Xeon)"}, {"method": "r²SCAN+D4", "program": "our DFT code", "values": {"volume": 14.59, "a": 6.965, "b": 15.837, "c": 9.599, "β": 110.51}, "minus_measured": {"volume": 0.05, "a": 0.029, "b": -0.041, "c": -0.006, "β": -0.26}, "volume_above_measured_percent": 0.3, "vCPU_hours": 1.5, "longest_run": "Our DFT code, r²SCAN+D4 relaxation (68 atoms, 12 k-points, 12 steps): 2.5 min on 16 vCPUs (Intel Xeon)"}, {"method": "r²SCAN+rVV10", "program": "our DFT code", "values": {"volume": 14.35, "a": 6.914, "b": 15.777, "c": 9.504, "β": 109.77}, "minus_measured": {"volume": -0.19, "a": -0.022, "b": -0.101, "c": -0.101, "β": -1.0}, "volume_above_measured_percent": -1.4, "vCPU_hours": 1.3, "longest_run": "Our DFT code, r²SCAN+rVV10 relaxation (68 atoms, 12 k-points, 10 steps): 84 s on 16 vCPUs (Intel Xeon)"}, {"method": "SCAN", "program": "VASP 6.6.1", "values": {"volume": 14.61, "a": 6.959, "b": 15.866, "c": 9.561, "β": 109.77}, "minus_measured": {"volume": 0.07, "a": 0.023, "b": -0.012, "c": -0.044, "β": -1.0}, "volume_above_measured_percent": 0.4}], "hybrid functionals": [{"method": "B3LYP", "program": "our DFT code", "values": {"volume": 15.78, "a": 7.093, "b": 16.354, "c": 9.807, "β": 109.39}, "minus_measured": {"volume": 1.24, "a": 0.157, "b": 0.476, "c": 0.202, "β": -1.38}, "volume_above_measured_percent": 8.5, "vCPU_hours": 4.2, "longest_run": "Our DFT code, B3LYP relaxation (68 atoms, 6 k-points, 11 steps): 4.0 min on 32 vCPUs (AMD EPYC)"}, {"method": "HSE06", "program": "our DFT code", "values": {"volume": 15.12, "a": 7.038, "b": 16.071, "c": 9.634, "β": 109.31}, "minus_measured": {"volume": 0.58, "a": 0.102, "b": 0.193, "c": 0.029, "β": -1.46}, "volume_above_measured_percent": 4.0, "vCPU_hours": 5.3, "longest_run": "Our DFT code, HSE06 relaxation (68 atoms, 6 k-points, 10 steps): 4.1 min on 32 vCPUs (AMD EPYC)"}, {"method": "HSE06", "program": "VASP 6.6.1", "values": {"volume": 15.05, "a": 7.045, "b": 16.062, "c": 9.583, "β": 109.31}, "minus_measured": {"volume": 0.51, "a": 0.109, "b": 0.184, "c": -0.022, "β": -1.46}, "volume_above_measured_percent": 3.5}, {"method": "HSE06+D3", "program": "our DFT code", "values": {"volume": 14.4, "a": 6.94, "b": 15.802, "c": 9.518, "β": 110.31}, "minus_measured": {"volume": -0.14, "a": 0.004, "b": -0.076, "c": -0.087, "β": -0.46}, "volume_above_measured_percent": -1.0, "vCPU_hours": 3.8, "longest_run": "Our DFT code, HSE06+D3 relaxation (68 atoms, 6 k-points, 10 steps): 3.8 min on 32 vCPUs (Intel Xeon)"}, {"method": "HSEsol", "program": "our DFT code", "values": {"volume": 14.42, "a": 6.918, "b": 15.858, "c": 9.469, "β": 109.25}, "minus_measured": {"volume": -0.12, "a": -0.018, "b": -0.02, "c": -0.136, "β": -1.52}, "volume_above_measured_percent": -0.8, "vCPU_hours": 22, "longest_run": "Our DFT code, HSEsol relaxation (68 atoms, 6 k-points, 16 steps): 36 min on 32 vCPUs (AMD EPYC)"}, {"method": "PBE0", "program": "our DFT code", "values": {"volume": 15.08, "a": 7.031, "b": 16.054, "c": 9.626, "β": 109.32}, "minus_measured": {"volume": 0.54, "a": 0.095, "b": 0.176, "c": 0.021, "β": -1.45}, "volume_above_measured_percent": 3.7, "vCPU_hours": 3.4, "longest_run": "Our DFT code, PBE0 relaxation (68 atoms, 6 k-points, 9 steps): 3.0 min on 32 vCPUs (AMD EPYC)"}, {"method": "r²SCAN0", "program": "our DFT code", "values": {"volume": 14.58, "a": 6.983, "b": 15.831, "c": 9.525, "β": 109.65}, "minus_measured": {"volume": 0.04, "a": 0.047, "b": -0.047, "c": -0.08, "β": -1.12}, "volume_above_measured_percent": 0.3, "vCPU_hours": 4.0, "longest_run": "Our DFT code, r²SCAN0 relaxation (68 atoms, 6 k-points, 10 steps): 3.2 min on 32 vCPUs (AMD EPYC)"}, {"method": "r²SCANh", "program": "our DFT code", "values": {"volume": 14.67, "a": 6.982, "b": 15.88, "c": 9.553, "β": 109.63}, "minus_measured": {"volume": 0.13, "a": 0.046, "b": 0.002, "c": -0.052, "β": -1.14}, "volume_above_measured_percent": 0.9, "vCPU_hours": 3.4, "longest_run": "Our DFT code, r²SCANh relaxation (68 atoms, 6 k-points, 9 steps): 2.5 min on 32 vCPUs (AMD EPYC)"}]}, "without_a_value": [{"methods": ["r²SCAN in ABINIT"], "why": "It gave no result. Our own script stopped ABINIT's run of band energies, because its log had been silent for 30 minutes. But ABINIT logs only the first k-point of such a run, so it was probably still working. That is listed as an error, though the stop was ours."}, {"methods": ["r²SCAN-L in VASP"], "why": "Our set-up doesn't run it."}, {"methods": ["OFR2 in VASP"], "why": "Our set-up doesn't run it."}]}